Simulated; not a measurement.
{"formula": "CoTiO3", "space_group": "R-3", "property": "magnetic order and moments", "units": {"spin moment of Co": "μB"}, "notes": ["A real order can be non-collinear, or repeat over a longer distance than any of the few arrangements that are calculated.", "An ordered moment that is measured by neutrons includes the orbital part, and in an antiferromagnet is lowered by zero-point fluctuations of the spins, while a calculated one is the spin within a sphere.", "An atom's calculated moment is the spin within a sphere whose radius is about 0.4 of its shortest bond. That isn't what is measured: in an ionic crystal it leaves out part of the ion's spin, a tenth in one test. So no difference from a measured moment is worked out.", "A calculated order is given here only by its sort, so an antiferromagnetic one may have another pattern than the measured one.", "The measured volume is a single paper's, mostly at room temperature, and other papers' can differ from it by 1 or 2%.", "A ground state's magnetic order is among collinear orders.", "A ground state's spin moment of Co is of the spin within an atomic sphere.", "A hybrid's magnetic order is among a few collinear orders from r²SCAN's search.", "The starting structure is a measured one from the Crystallography Open Database, with 10 atoms in the primitive cell.", "The ground states with a U are in PBE+U (U = 3.32 eV on Co) and r²SCAN+U (U = 2.3 eV on Co and 1.4 eV on Ti).", "Each ground state has the lowest of a few collinear magnetic orders, which needn't be the real crystal's.", "A method without structure_from relaxed the crystal itself. Its time sums all of its runs on this crystal, with any search of magnetic orders. A method with structure_from starts from that ground state, whose runs its time leaves out, and so does one with relaxed_again_from, which then relaxes the crystal by its own method. Runs on elements and free atoms, which many crystals share, are mostly left out too. Machines differ, so like runs' times can differ severalfold. K-points are counted before symmetry."], "notes_on_several_methods": [{"methods": ["AM05", "PBEsol", "optB86b-vdW", "rev-vdW-DF2", "vdW-DF-cx", "vdW-DF3-opt2"], "note": "The ground state's runs didn't search the filling of the open d or f shell, so a state of lower energy, perhaps with a gap, may have been missed."}], "measured": [{"quantity": "magnetic order", "value": "antiferromagnetic", "conditions": "in an A-type pattern, by elastic neutron scattering, on a single crystal, at low temperature", "source": "Yuan et al., arXiv:2404.04390, 2024"}, {"quantity": "ordered moment of Co", "value": 3.08, "conditions": "at 1.5 K, by neutron diffraction, on a powder", "source": "Elliot et al., arXiv:2007.04199, 2020"}], "calculated": {"the local density approximation": [], "GGAs": [{"method": "AM05", "program": "VASP 6.6.1", "qualified_as": {"magnetic order": "undecided"}, "values": {"magnetic order": "ferromagnetic", "spin moment of Co": 2.43}, "volume_above_measured_percent": -3.7}, {"method": "BLYP", "program": "our DFT code", "values": {"magnetic order": "antiferromagnetic", "spin moment of Co": 2.43}, "volume_above_measured_percent": 4.1, "vCPU_hours": 2.2, "longest_run": "Our DFT code, BLYP relaxation (10 atoms, 432 k-points, spin-polarised, 12 steps): 2.7 min on 16 vCPUs (Intel Xeon)"}, {"method": "PBE", "program": "VASP 6.6.1", "values": {"magnetic order": "antiferromagnetic", "spin moment of Co": 2.43}, "volume_above_measured_percent": 0.5}, {"method": "PBE", "program": "our DFT code", "values": {"magnetic order": "antiferromagnetic", "spin moment of Co": 2.43}, "volume_above_measured_percent": 0.5, "vCPU_hours": 1.6, "longest_run": "Our DFT code, PBE single point with band energies (20 atoms, 500 k-points, bands at 119 k-points, spin-polarised): 82 s on 16 vCPUs (Intel Xeon)"}, {"method": "PBEsol", "program": "our DFT code", "values": {"magnetic order": "antiferromagnetic", "spin moment of Co": 2.38}, "volume_above_measured_percent": -4.0, "vCPU_hours": 5.0, "longest_run": "Our DFT code, PBEsol relaxation (40 atoms, 120 k-points, spin-polarised, 8 steps): 6.2 min on 16 vCPUs (Intel Xeon)"}, {"method": "PBEsol", "program": "VASP 6.6.1", "qualified_as": {"magnetic order": "undecided"}, "values": {"magnetic order": "antiferromagnetic", "spin moment of Co": 2.39}, "volume_above_measured_percent": -3.8}, {"method": "revPBE", "program": "our DFT code", "values": {"magnetic order": "antiferromagnetic", "spin moment of Co": 2.45}, "volume_above_measured_percent": 2.9, "vCPU_hours": 1.3, "longest_run": "Our DFT code, revPBE relaxation (10 atoms, 432 k-points, spin-polarised, 9 steps): 2.2 min on 16 vCPUs (Intel Xeon)"}, {"method": "RPBE", "program": "our DFT code", "values": {"magnetic order": "antiferromagnetic", "spin moment of Co": 2.46}, "volume_above_measured_percent": 3.9, "vCPU_hours": 1.1, "longest_run": "Our DFT code, RPBE relaxation (10 atoms, 432 k-points, spin-polarised, 9 steps): 82 s on 16 vCPUs (Intel Xeon)"}], "GGAs with dispersion forces": [{"method": "BEEF-vdW", "program": "VASP 6.6.1", "values": {"magnetic order": "antiferromagnetic", "spin moment of Co": 2.47}, "volume_above_measured_percent": 2.5}, {"method": "optB86b-vdW", "program": "VASP 6.6.1", "qualified_as": {"magnetic order": "undecided"}, "values": {"magnetic order": "antiferromagnetic", "spin moment of Co": 2.41}, "volume_above_measured_percent": -1.9}, {"method": "optB88-vdW", "program": "VASP 6.6.1", "values": {"magnetic order": "antiferromagnetic", "spin moment of Co": 2.41}, "volume_above_measured_percent": -0.5}, {"method": "PBE+D3", "program": "our DFT code", "caution": "Some of these results are doubtful; see the notes after them.", "values": {"magnetic order": "antiferromagnetic", "spin moment of Co": 2.41}, "volume_above_measured_percent": -1.6, "vCPU_hours": 1.4, "longest_run": "Our DFT code, PBE+D3 single point with band energies (20 atoms, 500 k-points, bands at 119 k-points, spin-polarised): 49 s on 16 vCPUs (Intel Xeon)", "notes_on_the_results": {"notes": ["D3's coefficients change steeply with this crystal's size, which may have given it a false cell, energy, modulus or magnetic order."]}}, {"method": "rev-vdW-DF2", "program": "VASP 6.6.1", "qualified_as": {"magnetic order": "undecided"}, "values": {"magnetic order": "antiferromagnetic", "spin moment of Co": 2.41}, "volume_above_measured_percent": -1.6}, {"method": "revPBE+D3", "program": "our DFT code", "caution": "Some of these results are doubtful; see the notes after them.", "values": {"magnetic order": "antiferromagnetic", "spin moment of Co": 2.43}, "volume_above_measured_percent": 0.3, "vCPU_hours": 1.6, "longest_run": "Our DFT code, revPBE+D3 relaxation (10 atoms, 432 k-points, spin-polarised, 22 steps): 4.4 min on 16 vCPUs (Intel Xeon)", "notes_on_the_results": {"notes": ["D3's coefficients change steeply with this crystal's size, which may have given it a false cell, energy, modulus or magnetic order."]}}, {"method": "rVV10", "program": "VASP 6.6.1", "values": {"magnetic order": "antiferromagnetic", "spin moment of Co": 2.41}, "volume_above_measured_percent": 1.7}, {"method": "vdW-DF-cx", "program": "VASP 6.6.1", "qualified_as": {"magnetic order": "undecided"}, "values": {"magnetic order": "antiferromagnetic", "spin moment of Co": 2.41}, "volume_above_measured_percent": -3.0}, {"method": "vdW-DF2", "program": "VASP 6.6.1", "values": {"magnetic order": "antiferromagnetic", "spin moment of Co": 2.44}, "volume_above_measured_percent": 6.6}, {"method": "vdW-DF3-opt2", "program": "VASP 6.6.1", "qualified_as": {"magnetic order": "undecided"}, "values": {"magnetic order": "antiferromagnetic", "spin moment of Co": 2.4}, "volume_above_measured_percent": -2.1}], "meta-GGAs": [{"method": "LAK", "program": "VASP 6.6.1", "values": {"magnetic order": "antiferromagnetic", "spin moment of Co": 2.58}, "volume_above_measured_percent": 1.9}, {"method": "MS2", "program": "VASP 6.6.1", "values": {"magnetic order": "antiferromagnetic", "spin moment of Co": 2.48}, "volume_above_measured_percent": -1.0}, {"method": "revTPSS", "program": "VASP 6.6.1", "values": {"magnetic order": "antiferromagnetic", "spin moment of Co": 2.46}, "volume_above_measured_percent": -0.8}, {"method": "r²SCAN", "program": "our DFT code", "values": {"magnetic order": "antiferromagnetic", "spin moment of Co": 2.52}, "volume_above_measured_percent": -1.1, "vCPU_hours": 0.72, "longest_run": "Our DFT code, r²SCAN single point (20 atoms, 32 k-points, spin-polarised, light settings): 60 s on 4 vCPUs (Intel Xeon)"}, {"method": "r²SCAN", "program": "VASP 6.6.1", "values": {"magnetic order": "antiferromagnetic", "spin moment of Co": 2.53}, "volume_above_measured_percent": -1.1}, {"method": "r²SCAN", "program": "ABINIT 10.8.3", "values": {"magnetic order": "antiferromagnetic", "spin moment of Co": 2.53}, "volume_above_measured_percent": -0.8}, {"method": "r²SCAN+D3", "program": "our DFT code", "values": {"magnetic order": "antiferromagnetic", "spin moment of Co": 2.52}, "volume_above_measured_percent": -2.0, "vCPU_hours": 0.73, "longest_run": "Our DFT code, r²SCAN+D3 relaxation (10 atoms, 98 k-points, spin-polarised, 8 steps): 40 s on 16 vCPUs (Intel Xeon)"}, {"method": "r²SCAN+D4", "program": "our DFT code", "values": {"magnetic order": "antiferromagnetic", "spin moment of Co": 2.52}, "volume_above_measured_percent": -1.8, "vCPU_hours": 1.1, "longest_run": "Our DFT code, r²SCAN+D4 single point (20 atoms, 32 k-points, spin-polarised, light settings): 63 s on 4 vCPUs (Intel Xeon)"}, {"method": "r²SCAN+rVV10", "program": "our DFT code", "values": {"magnetic order": "antiferromagnetic", "spin moment of Co": 2.52}, "volume_above_measured_percent": -2.0, "vCPU_hours": 1.4, "longest_run": "Our DFT code, r²SCAN+rVV10 relaxation (10 atoms, 98 k-points, spin-polarised, 8 steps): 76 s on 16 vCPUs (Intel Xeon)"}], "functionals with a Hubbard U": [{"method": "PBE+U", "program": "our DFT code", "values": {"magnetic order": "antiferromagnetic", "spin moment of Co": 2.55}, "volume_above_measured_percent": 3.0, "vCPU_hours": 0.65, "longest_run": "Our DFT code, PBE+U relaxation (10 atoms, 98 k-points, spin-polarised, 8 steps): 54 s on 4 vCPUs (Intel Xeon)"}, {"method": "r²SCAN+U", "program": "our DFT code", "values": {"magnetic order": "antiferromagnetic", "spin moment of Co": 2.59}, "volume_above_measured_percent": 0.4, "vCPU_hours": 1.1, "longest_run": "Our DFT code, r²SCAN+U single point (20 atoms, 32 k-points, spin-polarised, light settings): 68 s on 4 vCPUs (Intel Xeon)"}, {"method": "PBEsol with its own U and V", "program": "our DFT code", "structure_from": "r²SCAN+U", "calculation": "linear response for U and V", "magnetic_order_of_its_ground_state": "antiferromagnetic", "values": {"spin moment of Co": 2.6}, "vCPU_hours": 2.1, "longest_run": "Our DFT code, PBEsol+U+V self-consistent Hubbard parameters by DFPT with ground states and bands (20 atoms, 16 k-points, 4-point q-mesh, spin-polarised): 4.0 min on 32 vCPUs (Intel Xeon)"}, {"method": "r²SCAN with its own U and V", "program": "our DFT code", "structure_from": "r²SCAN+U", "calculation": "linear response for U and V in r²SCAN", "magnetic_order_of_its_ground_state": "antiferromagnetic", "values": {"spin moment of Co": 2.65}, "vCPU_hours": 139, "longest_run": "Our DFT code, r²SCAN+U+V self-consistent Hubbard parameters by finite-difference linear response in the cell and a supercell, with ground states and bands (160 atoms, 4 k-points, spin-polarised): 2.3 h on 60 vCPUs (Intel Xeon)"}], "hybrid functionals": [{"method": "B3LYP", "program": "our DFT code", "values": {"magnetic order": "antiferromagnetic", "spin moment of Co": 2.58}, "volume_above_measured_percent": 2.2, "vCPU_hours": 14, "longest_run": "Our DFT code, B3LYP relaxation (20 atoms, 32 k-points, spin-polarised, 7 steps): 25 min on 16 vCPUs (Intel Xeon)"}, {"method": "HSE06", "program": "our DFT code", "values": {"magnetic order": "antiferromagnetic", "spin moment of Co": 2.6}, "volume_above_measured_percent": -0.5, "vCPU_hours": 5.8, "longest_run": "Our DFT code, HSE06 relaxation (20 atoms, 32 k-points, spin-polarised, 6 steps): 6.6 min on 16 vCPUs (Intel Xeon)"}, {"method": "HSE06+D3", "program": "our DFT code", "caution": "Some of these results are doubtful; see the notes after them.", "values": {"magnetic order": "antiferromagnetic", "spin moment of Co": 2.59}, "volume_above_measured_percent": -2.6, "vCPU_hours": 13, "longest_run": "Our DFT code, HSE06+D3 relaxation (20 atoms, 32 k-points, spin-polarised, 6 steps): 26 min on 16 vCPUs (Intel Xeon)", "notes_on_the_results": {"notes": ["D3's coefficients change steeply with this crystal's size, which may have given it a false cell, energy, modulus or magnetic order."]}}, {"method": "HSEsol", "program": "our DFT code", "values": {"magnetic order": "antiferromagnetic", "spin moment of Co": 2.58}, "volume_above_measured_percent": -3.2, "vCPU_hours": 7.7, "longest_run": "Our DFT code, HSEsol relaxation (20 atoms, 32 k-points, spin-polarised, 6 steps): 17 min on 16 vCPUs (Intel Xeon)"}, {"method": "PBE0", "program": "our DFT code", "values": {"magnetic order": "antiferromagnetic", "spin moment of Co": 2.6}, "volume_above_measured_percent": -0.5, "vCPU_hours": 6.3, "longest_run": "Our DFT code, PBE0 relaxation (20 atoms, 32 k-points, spin-polarised, 6 steps): 5.8 min on 16 vCPUs (AMD EPYC)"}, {"method": "r²SCAN0", "program": "our DFT code", "values": {"magnetic order": "antiferromagnetic", "spin moment of Co": 2.64}, "volume_above_measured_percent": -1.6, "vCPU_hours": 7.1, "longest_run": "Our DFT code, r²SCAN0 relaxation (20 atoms, 32 k-points, spin-polarised, 6 steps): 6.7 min on 16 vCPUs (Intel Xeon)"}, {"method": "r²SCANh", "program": "our DFT code", "values": {"magnetic order": "antiferromagnetic", "spin moment of Co": 2.58}, "volume_above_measured_percent": -1.2, "vCPU_hours": 4.4, "longest_run": "Our DFT code, r²SCANh relaxation (20 atoms, 32 k-points, spin-polarised, 4 steps): 3.8 min on 16 vCPUs (AMD EPYC)"}]}, "without_a_value": [{"methods": ["SCAN in VASP"], "why": "Our set-up doesn't run it."}, {"methods": ["r²SCAN-L in VASP"], "why": "Our set-up doesn't run it."}, {"methods": ["OFR2 in VASP"], "why": "Our set-up doesn't run it."}]}